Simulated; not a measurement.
{"formula": "PrB6", "space_group": "Pm-3m", "property": "magnetic order and moments", "units": {}, "notes": ["A real order can be non-collinear, or repeat over a longer distance than any of the few arrangements that are calculated.", "A calculated order is given here only by its sort, so an antiferromagnetic one may have another pattern than the measured one.", "The measured volume is a single paper's, mostly at room temperature, and other papers' can differ from it by 1 or 2%.", "The starting structure is a measured one from the Crystallography Open Database, with 7 atoms in the primitive cell.", "Our PAW files hold the 4f electrons of Pr in the core, as those of a trivalent ion, so its 4f moments and levels are left out unless a method treats that shell by name.", "A method without structure_from relaxed the crystal itself. Its time sums all of its runs on this crystal, with any search of magnetic orders. A method with structure_from starts from that ground state, whose runs its time leaves out, and so does one with relaxed_again_from, which then relaxes the crystal by its own method. Runs on elements and free atoms, which many crystals share, are mostly left out too. Machines differ, so like runs' times can differ severalfold. K-points are counted before symmetry."], "measured": [{"quantity": "magnetic order", "value": "antiferromagnetic", "conditions": "with k = (1/4, 1/4, 1/2), at 1.74 K, by neutron diffraction, on single crystals and polycrystals", "source": "McCarthy et al., Solid State Communications, 1980", "remark": "The calculation holds the 4f electrons of Pr in the core, and so leaves out their moments."}], "calculated": {"the local density approximation": [{"method": "LDA, among collinear orders", "program": "our DFT code", "values": {"magnetic order": "none"}, "volume_above_measured_percent": -2.3, "vCPU_hours": 0.017, "longest_run": "Our DFT code, LDA relaxation (7 atoms, 9×9×9 k-mesh, 6 steps): 5 s on 4 vCPUs (AMD EPYC)"}], "GGAs": [{"method": "AM05, among collinear orders", "program": "VASP 6.6.1", "values": {"magnetic order": "none"}, "volume_above_measured_percent": -0.2}, {"method": "BLYP, among collinear orders", "program": "our DFT code", "values": {"magnetic order": "none"}, "volume_above_measured_percent": 4.1, "vCPU_hours": 0.018, "longest_run": "Our DFT code, BLYP relaxation (7 atoms, 9×9×9 k-mesh, 5 steps): 6 s on 4 vCPUs (AMD EPYC)"}, {"method": "PBE, among collinear orders", "program": "VASP 6.6.1", "values": {"magnetic order": "none"}, "volume_above_measured_percent": 1.7}, {"method": "PBE, among collinear orders", "program": "our DFT code", "values": {"magnetic order": "none"}, "volume_above_measured_percent": 1.9, "vCPU_hours": 0.017, "longest_run": "Our DFT code, PBE relaxation (7 atoms, 9×9×9 k-mesh, 5 steps): 6 s on 4 vCPUs (AMD EPYC)"}, {"method": "PBEsol, among collinear orders", "program": "our DFT code", "values": {"magnetic order": "none"}, "volume_above_measured_percent": 0.1, "vCPU_hours": 0.016, "longest_run": "Our DFT code, PBEsol relaxation (7 atoms, 9×9×9 k-mesh, 4 steps): 4 s on 4 vCPUs (AMD EPYC)"}, {"method": "PBEsol, among collinear orders", "program": "VASP 6.6.1", "values": {"magnetic order": "none"}, "volume_above_measured_percent": -0.1}, {"method": "revPBE, among collinear orders", "program": "our DFT code", "values": {"magnetic order": "none"}, "volume_above_measured_percent": 3.4, "vCPU_hours": 0.019, "longest_run": "Our DFT code, revPBE relaxation (7 atoms, 9×9×9 k-mesh, 6 steps): 6 s on 4 vCPUs (AMD EPYC)"}, {"method": "RPBE, among collinear orders", "program": "our DFT code", "values": {"magnetic order": "none"}, "volume_above_measured_percent": 3.8, "vCPU_hours": 0.019, "longest_run": "Our DFT code, RPBE relaxation (7 atoms, 9×9×9 k-mesh, 6 steps): 6 s on 4 vCPUs (AMD EPYC)"}], "GGAs with dispersion forces": [{"method": "BEEF-vdW, among collinear orders", "program": "VASP 6.6.1", "values": {"magnetic order": "none"}, "volume_above_measured_percent": 1.7}, {"method": "optB86b-vdW, among collinear orders", "program": "VASP 6.6.1", "values": {"magnetic order": "none"}, "volume_above_measured_percent": 1.3}, {"method": "optB88-vdW, among collinear orders", "program": "VASP 6.6.1", "values": {"magnetic order": "none"}, "volume_above_measured_percent": 1.7}, {"method": "PBE+D3, among collinear orders", "program": "our DFT code", "values": {"magnetic order": "none"}, "volume_above_measured_percent": -0.4, "vCPU_hours": 0.018, "longest_run": "Our DFT code, PBE+D3 relaxation (7 atoms, 9×9×9 k-mesh, 4 steps): 5 s on 4 vCPUs (AMD EPYC)"}, {"method": "rev-vdW-DF2, among collinear orders", "program": "VASP 6.6.1", "values": {"magnetic order": "none"}, "volume_above_measured_percent": 1.0}, {"method": "revPBE+D3, among collinear orders", "program": "our DFT code", "values": {"magnetic order": "none"}, "volume_above_measured_percent": -0.9, "vCPU_hours": 0.02, "longest_run": "Our DFT code, revPBE+D3 relaxation (7 atoms, 9×9×9 k-mesh, 4 steps): 5 s on 4 vCPUs (AMD EPYC)"}, {"method": "rVV10, among collinear orders", "program": "VASP 6.6.1", "values": {"magnetic order": "none"}, "volume_above_measured_percent": 2.3}, {"method": "vdW-DF-cx, among collinear orders", "program": "VASP 6.6.1", "values": {"magnetic order": "none"}, "volume_above_measured_percent": 1.2}, {"method": "vdW-DF2, among collinear orders", "program": "VASP 6.6.1", "values": {"magnetic order": "none"}, "volume_above_measured_percent": 4.4}, {"method": "vdW-DF3-opt2, among collinear orders", "program": "VASP 6.6.1", "values": {"magnetic order": "none"}, "volume_above_measured_percent": 0.6}], "meta-GGAs": [{"method": "LAK, among collinear orders", "program": "VASP 6.6.1", "values": {"magnetic order": "none"}, "volume_above_measured_percent": 2.6}, {"method": "MS2, among collinear orders", "program": "VASP 6.6.1", "values": {"magnetic order": "none"}, "volume_above_measured_percent": 0.0}, {"method": "revTPSS, among collinear orders", "program": "VASP 6.6.1", "values": {"magnetic order": "none"}, "volume_above_measured_percent": 0.2}, {"method": "r²SCAN+D3, among collinear orders", "program": "our DFT code", "values": {"magnetic order": "none"}, "volume_above_measured_percent": 0.4, "vCPU_hours": 0.032, "longest_run": "Our DFT code, r²SCAN+D3 relaxation (7 atoms, 9×9×9 k-mesh, 6 steps): 6 s on 4 vCPUs (AMD EPYC)"}, {"method": "r²SCAN+D4, among collinear orders", "program": "our DFT code", "values": {"magnetic order": "none"}, "volume_above_measured_percent": 0.6, "vCPU_hours": 0.034, "longest_run": "Our DFT code, r²SCAN+D4 single point with band energies (7 atoms, 686 k-points, bands at 118 k-points): 7 s on 4 vCPUs (Intel Xeon)"}, {"method": "r²SCAN+rVV10, among collinear orders", "program": "our DFT code", "values": {"magnetic order": "none"}, "volume_above_measured_percent": 1.1, "vCPU_hours": 0.033, "longest_run": "Our DFT code, r²SCAN+rVV10 relaxation (7 atoms, 9×9×9 k-mesh, 5 steps): 7 s on 4 vCPUs (AMD EPYC)"}, {"method": "r²SCAN, among collinear orders", "program": "our DFT code", "values": {"magnetic order": "none"}, "volume_above_measured_percent": 1.5, "vCPU_hours": 0.036, "longest_run": "Our DFT code, r²SCAN relaxation (7 atoms, 9×9×9 k-mesh, 6 steps): 8 s on 4 vCPUs (AMD EPYC)"}, {"method": "r²SCAN, among collinear orders", "program": "VASP 6.6.1", "values": {"magnetic order": "none"}, "volume_above_measured_percent": 1.4}, {"method": "r²SCAN-L, among collinear orders", "program": "VASP 6.6.1", "values": {"magnetic order": "none"}, "volume_above_measured_percent": 1.4}, {"method": "SCAN, among collinear orders", "program": "VASP 6.6.1", "values": {"magnetic order": "none"}, "volume_above_measured_percent": 0.7}], "hybrid functionals": [{"method": "B3LYP, among a few collinear orders from r²SCAN's search", "program": "our DFT code", "values": {"magnetic order": "none"}, "volume_above_measured_percent": 2.4, "vCPU_hours": 0.31, "longest_run": "Our DFT code, B3LYP relaxation (7 atoms, 256 k-points, 4 steps): 60 s on 16 vCPUs (Intel Xeon)"}, {"method": "HSE06+D3, among a few collinear orders from r²SCAN's search", "program": "our DFT code", "values": {"magnetic order": "none"}, "volume_above_measured_percent": -1.9, "vCPU_hours": 0.32, "longest_run": "Our DFT code, HSE06+D3 relaxation (7 atoms, 256 k-points, 5 steps): 63 s on 16 vCPUs (Intel Xeon)"}, {"method": "HSE06, among a few collinear orders from r²SCAN's search", "program": "our DFT code", "values": {"magnetic order": "none"}, "volume_above_measured_percent": 0.7, "vCPU_hours": 0.35, "longest_run": "Our DFT code, HSE06 relaxation (7 atoms, 256 k-points, 4 steps): 71 s on 16 vCPUs (AMD EPYC)"}, {"method": "HSEsol, among a few collinear orders from r²SCAN's search", "program": "our DFT code", "values": {"magnetic order": "none"}, "volume_above_measured_percent": -0.5, "vCPU_hours": 0.29, "longest_run": "Our DFT code, HSEsol relaxation (7 atoms, 256 k-points, 5 steps): 56 s on 16 vCPUs (AMD EPYC)"}, {"method": "PBE0, among a few collinear orders from r²SCAN's search", "program": "our DFT code", "values": {"magnetic order": "none"}, "volume_above_measured_percent": 0.6, "vCPU_hours": 0.29, "longest_run": "Our DFT code, PBE0 relaxation (7 atoms, 256 k-points, 4 steps): 55 s on 16 vCPUs (Intel Xeon)"}, {"method": "r²SCAN0, among a few collinear orders from r²SCAN's search", "program": "our DFT code", "values": {"magnetic order": "none"}, "volume_above_measured_percent": 0.6, "vCPU_hours": 0.33, "longest_run": "Our DFT code, r²SCAN0 relaxation (7 atoms, 256 k-points, 4 steps): 65 s on 16 vCPUs (Intel Xeon)"}, {"method": "r²SCANh, among a few collinear orders from r²SCAN's search", "program": "our DFT code", "values": {"magnetic order": "none"}, "volume_above_measured_percent": 1.1, "vCPU_hours": 0.3, "longest_run": "Our DFT code, r²SCANh relaxation (7 atoms, 256 k-points, 4 steps): 60 s on 16 vCPUs (Intel Xeon)"}]}, "without_a_value": [{"methods": ["HSE06 in VASP"], "why": "Our set-up doesn't run it."}, {"methods": ["r²SCAN in ABINIT"], "why": "Our set-up doesn't run it."}, {"methods": ["OFR2 in VASP"], "why": "Our set-up doesn't run it."}]}